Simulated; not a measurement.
{"formula": "NaIO4", "space_group": "I4_1/a", "property": "cell", "units": {"volume": "Å³ per atom", "a": "Å", "c": "Å"}, "notes": ["The measured volume is a single paper's, mostly at room temperature, and other papers' can differ from it by 1 or 2%.", "A calculated cell leaves out zero-point and thermal expansion, unless its method names them.", "The starting structure is a measured one from the Crystallography Open Database, with 12 atoms in the primitive cell.", "A method without structure_from relaxed the crystal itself. Its time sums all of its runs on this crystal, with any search of magnetic orders. A method with structure_from starts from that ground state, whose runs its time leaves out, and so does one with relaxed_again_from, which then relaxes the crystal by its own method. Runs on elements and free atoms, which many crystals share, are mostly left out too. Machines differ, so like runs' times can differ severalfold. K-points are counted before symmetry."], "measured": [{"quantity": "volume", "value": 14.18, "conditions": "at an unlisted temperature", "source": "Kálmán and Cruickshank, Acta Crystallographica B 26, 1782, 1970; COD 2106357"}, {"quantity": "a", "value": 5.337, "conditions": "at an unlisted temperature", "source": "Kálmán and Cruickshank, Acta Crystallographica B 26, 1782, 1970; COD 2106357"}, {"quantity": "c", "value": 11.947, "conditions": "at an unlisted temperature", "source": "Kálmán and Cruickshank, Acta Crystallographica B 26, 1782, 1970; COD 2106357"}], "calculated": {"the local density approximation": [{"method": "LDA", "program": "dft", "values": {"volume": 12.82, "a": 5.204, "c": 11.363}, "minus_measured": {"volume": -1.36, "a": -0.133, "c": -0.584}, "volume_above_measured_percent": -9.6, "vCPU_hours": 0.04, "longest_run": "LDA relaxation (12 atoms, 75 k-points, 6 steps): 16 s on 4 vCPUs (Intel Xeon)"}], "GGAs": [{"method": "BLYP", "program": "dft", "values": {"volume": 15.83, "a": 5.481, "c": 12.645}, "minus_measured": {"volume": 1.65, "a": 0.144, "c": 0.698}, "volume_above_measured_percent": 11.6, "vCPU_hours": 0.063, "longest_run": "BLYP relaxation (12 atoms, 75 k-points, 11 steps): 32 s on 4 vCPUs (Intel Xeon)"}, {"method": "PBE", "program": "dft", "values": {"volume": 15.13, "a": 5.441, "c": 12.265}, "minus_measured": {"volume": 0.95, "a": 0.104, "c": 0.318}, "volume_above_measured_percent": 6.7, "vCPU_hours": 0.032, "longest_run": "PBE relaxation (12 atoms, 75 k-points, 9 steps): 14 s on 4 vCPUs (AMD EPYC)"}, {"method": "PBEsol", "program": "dft", "values": {"volume": 14.01, "a": 5.345, "c": 11.77}, "minus_measured": {"volume": -0.17, "a": 0.008, "c": -0.177}, "volume_above_measured_percent": -1.2, "vCPU_hours": 0.047, "longest_run": "PBEsol relaxation (12 atoms, 75 k-points, 6 steps): 16 s on 4 vCPUs (Intel Xeon)"}, {"method": "revPBE", "program": "dft", "values": {"volume": 16.64, "a": 5.561, "c": 12.913}, "minus_measured": {"volume": 2.46, "a": 0.224, "c": 0.966}, "volume_above_measured_percent": 17.3, "vCPU_hours": 0.093, "longest_run": "revPBE relaxation (12 atoms, 4×4×4 k-mesh, 8 steps): 26 s on 4 vCPUs (Intel Xeon)"}, {"method": "RPBE", "program": "dft", "values": {"volume": 16.91, "a": 5.56, "c": 13.127}, "minus_measured": {"volume": 2.73, "a": 0.223, "c": 1.18}, "volume_above_measured_percent": 19.3, "vCPU_hours": 0.08, "longest_run": "RPBE relaxation (12 atoms, 75 k-points, 14 steps): 25 s on 4 vCPUs (AMD EPYC)"}], "GGAs with dispersion forces": [{"method": "PBE+D3", "program": "dft", "values": {"volume": 14.21, "a": 5.343, "c": 11.948}, "minus_measured": {"volume": 0.03, "a": 0.006, "c": 0.001}, "volume_above_measured_percent": 0.2, "vCPU_hours": 0.038, "longest_run": "PBE+D3 relaxation (12 atoms, 75 k-points, 5 steps): 13 s on 4 vCPUs (Intel Xeon)"}, {"method": "revPBE+D3", "program": "dft", "values": {"volume": 14.47, "a": 5.367, "c": 12.055}, "minus_measured": {"volume": 0.29, "a": 0.03, "c": 0.108}, "volume_above_measured_percent": 2.0, "vCPU_hours": 0.036, "longest_run": "revPBE+D3 relaxation (12 atoms, 75 k-points, 5 steps): 8 s on 4 vCPUs (AMD EPYC)"}], "meta-GGAs": [{"method": "r²SCAN", "program": "dft", "values": {"volume": 13.94, "a": 5.316, "c": 11.837}, "minus_measured": {"volume": -0.24, "a": -0.021, "c": -0.11}, "volume_above_measured_percent": -1.7, "vCPU_hours": 0.071, "longest_run": "r²SCAN relaxation (12 atoms, 75 k-points, 6 steps): 24 s on 4 vCPUs (Intel Xeon)"}, {"method": "r²SCAN+D3", "program": "dft", "values": {"volume": 13.59, "a": 5.275, "c": 11.717}, "minus_measured": {"volume": -0.59, "a": -0.062, "c": -0.23}, "volume_above_measured_percent": -4.2, "vCPU_hours": 0.06, "longest_run": "r²SCAN+D3 single point (12 atoms, 75 k-points, spin-polarised): 17 s on 4 vCPUs (Intel Xeon)"}, {"method": "r²SCAN+D4", "program": "dft", "values": {"volume": 13.66, "a": 5.283, "c": 11.745}, "minus_measured": {"volume": -0.52, "a": -0.054, "c": -0.202}, "volume_above_measured_percent": -3.7, "vCPU_hours": 0.074, "longest_run": "r²SCAN+D4 relaxation (12 atoms, 75 k-points, 6 steps): 25 s on 4 vCPUs (Intel Xeon)"}, {"method": "r²SCAN+rVV10", "program": "dft", "values": {"volume": 13.5, "a": 5.265, "c": 11.686}, "minus_measured": {"volume": -0.68, "a": -0.072, "c": -0.261}, "volume_above_measured_percent": -4.8, "vCPU_hours": 0.19, "longest_run": "r²SCAN+rVV10 single point (12 atoms, 75 k-points, spin-polarised): 28 s on 4 vCPUs (Intel Xeon)"}], "hybrid functionals": [{"method": "B3LYP", "program": "dft", "values": {"volume": 14.95, "a": 5.416, "c": 12.226}, "minus_measured": {"volume": 0.77, "a": 0.079, "c": 0.279}, "volume_above_measured_percent": 5.4, "vCPU_hours": 1.0, "longest_run": "B3LYP relaxation (12 atoms, 32 k-points, 7 steps): 3.1 min on 16 vCPUs (AMD EPYC)"}, {"method": "HSE06", "program": "dft", "values": {"volume": 14.44, "a": 5.378, "c": 11.985}, "minus_measured": {"volume": 0.26, "a": 0.041, "c": 0.038}, "volume_above_measured_percent": 1.9, "vCPU_hours": 0.6, "longest_run": "HSE06 relaxation (12 atoms, 32 k-points, 5 steps): 69 s on 16 vCPUs (AMD EPYC)"}, {"method": "HSE06+D3", "program": "dft", "values": {"volume": 13.49, "a": 5.267, "c": 11.674}, "minus_measured": {"volume": -0.69, "a": -0.07, "c": -0.273}, "volume_above_measured_percent": -4.8, "vCPU_hours": 0.77, "longest_run": "HSE06+D3 relaxation (12 atoms, 32 k-points, 5 steps): 79 s on 16 vCPUs (Intel Xeon)"}, {"method": "HSEsol", "program": "dft", "values": {"volume": 13.64, "a": 5.301, "c": 11.655}, "minus_measured": {"volume": -0.54, "a": -0.036, "c": -0.292}, "volume_above_measured_percent": -3.8, "vCPU_hours": 0.58, "longest_run": "HSEsol relaxation (12 atoms, 32 k-points, 5 steps): 65 s on 16 vCPUs (Intel Xeon)"}, {"method": "PBE0", "program": "dft", "values": {"volume": 14.39, "a": 5.374, "c": 11.96}, "minus_measured": {"volume": 0.21, "a": 0.037, "c": 0.013}, "volume_above_measured_percent": 1.5, "vCPU_hours": 0.46, "longest_run": "PBE0 relaxation (12 atoms, 32 k-points, 5 steps): 49 s on 16 vCPUs (AMD EPYC)"}, {"method": "r²SCAN0", "program": "dft", "values": {"volume": 13.65, "a": 5.29, "c": 11.711}, "minus_measured": {"volume": -0.53, "a": -0.047, "c": -0.236}, "volume_above_measured_percent": -3.7, "vCPU_hours": 0.52, "longest_run": "r²SCAN0 relaxation (12 atoms, 32 k-points, 5 steps): 74 s on 16 vCPUs (AMD EPYC)"}, {"method": "r²SCANh", "program": "dft", "values": {"volume": 13.83, "a": 5.306, "c": 11.785}, "minus_measured": {"volume": -0.35, "a": -0.031, "c": -0.162}, "volume_above_measured_percent": -2.5, "vCPU_hours": 0.82, "longest_run": "r²SCANh relaxation (12 atoms, 32 k-points, 5 steps): 2.2 min on 16 vCPUs (Intel Xeon)"}]}}